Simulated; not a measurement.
{"formula": "TmAs", "space_group": "Fm-3m", "property": "cell", "units": {"volume": "Å³ per atom", "a": "Å"}, "notes": ["The measured volume is a single paper's, mostly at room temperature, and other papers' can differ from it by 1 or 2%.", "A calculated cell leaves out zero-point and thermal expansion, unless its method names them.", "The starting structure is a measured one from the Crystallography Open Database, with 2 atoms in the primitive cell.", "Our PAW files hold the 4f electrons of Tm in the core, as those of a trivalent ion, so its 4f moments and levels are left out unless a method treats that shell by name.", "A method without structure_from relaxed the crystal itself. Its time sums all of its runs on this crystal, with any search of magnetic orders. A method with structure_from starts from that ground state, whose runs its time leaves out, and so does one with relaxed_again_from, which then relaxes the crystal by its own method. Runs on elements and free atoms, which many crystals share, are mostly left out too. Machines differ, so like runs' times can differ severalfold. K-points are counted before symmetry."], "measured": [{"quantity": "volume", "value": 23.28, "conditions": "at an unlisted temperature", "source": "Wyckoff, Crystal Structures, volume 1, 1963; COD 9008750"}, {"quantity": "a", "value": 5.711, "conditions": "at an unlisted temperature", "source": "Wyckoff, Crystal Structures, volume 1, 1963; COD 9008750"}], "calculated": {"the local density approximation": [{"method": "LDA", "program": "our DFT code", "values": {"volume": 21.88, "a": 5.594}, "minus_measured": {"volume": -1.4, "a": -0.117}, "volume_above_measured_percent": -6.0, "vCPU_hours": 0.023, "longest_run": "Our DFT code, LDA relaxation (2 atoms, 17×17×17 k-mesh, 2 steps): 6 s on 4 vCPUs (Intel Xeon)"}], "GGAs": [{"method": "AM05", "program": "VASP 6.6.1", "values": {"volume": 22.62, "a": 5.657}, "minus_measured": {"volume": -0.66, "a": -0.054}, "volume_above_measured_percent": -2.8}, {"method": "BLYP", "program": "our DFT code", "values": {"volume": 24.74, "a": 5.828}, "minus_measured": {"volume": 1.46, "a": 0.117}, "volume_above_measured_percent": 6.3, "vCPU_hours": 0.038, "longest_run": "Our DFT code, BLYP relaxation (2 atoms, 16×16×16 k-mesh, 4 steps): 10 s on 4 vCPUs (Intel Xeon)"}, {"method": "PBE", "program": "VASP 6.6.1", "values": {"volume": 23.64, "a": 5.74}, "minus_measured": {"volume": 0.36, "a": 0.029}, "volume_above_measured_percent": 1.5}, {"method": "PBE", "program": "our DFT code", "values": {"volume": 23.61, "a": 5.738}, "minus_measured": {"volume": 0.33, "a": 0.027}, "volume_above_measured_percent": 1.4, "vCPU_hours": 0.022, "longest_run": "Our DFT code, PBE relaxation (2 atoms, 2,000 k-points, 4 steps): 7 s on 4 vCPUs (Intel Xeon)"}, {"method": "PBEsol", "program": "our DFT code", "values": {"volume": 22.6, "a": 5.654}, "minus_measured": {"volume": -0.68, "a": -0.057}, "volume_above_measured_percent": -2.9, "vCPU_hours": 0.027, "longest_run": "Our DFT code, PBEsol relaxation (2 atoms, 2,000 k-points, 7 steps): 10 s on 4 vCPUs (Intel Xeon)"}, {"method": "PBEsol", "program": "VASP 6.6.1", "values": {"volume": 22.63, "a": 5.657}, "minus_measured": {"volume": -0.65, "a": -0.054}, "volume_above_measured_percent": -2.8}, {"method": "revPBE", "program": "our DFT code", "values": {"volume": 24.12, "a": 5.779}, "minus_measured": {"volume": 0.84, "a": 0.068}, "volume_above_measured_percent": 3.6, "vCPU_hours": 0.034, "longest_run": "Our DFT code, revPBE relaxation (2 atoms, 2,000 k-points, 7 steps): 11 s on 4 vCPUs (Intel Xeon)"}, {"method": "RPBE", "program": "our DFT code", "values": {"volume": 24.31, "a": 5.794}, "minus_measured": {"volume": 1.03, "a": 0.083}, "volume_above_measured_percent": 4.4, "vCPU_hours": 0.026, "longest_run": "Our DFT code, RPBE relaxation (2 atoms, 2,000 k-points, 7 steps): 6 s on 4 vCPUs (AMD EPYC)"}], "GGAs with dispersion forces": [{"method": "BEEF-vdW", "program": "VASP 6.6.1", "values": {"volume": 23.84, "a": 5.756}, "minus_measured": {"volume": 0.56, "a": 0.045}, "volume_above_measured_percent": 2.4}, {"method": "optB86b-vdW", "program": "VASP 6.6.1", "values": {"volume": 23.09, "a": 5.695}, "minus_measured": {"volume": -0.19, "a": -0.016}, "volume_above_measured_percent": -0.8}, {"method": "optB88-vdW", "program": "VASP 6.6.1", "values": {"volume": 23.45, "a": 5.725}, "minus_measured": {"volume": 0.17, "a": 0.014}, "volume_above_measured_percent": 0.7}, {"method": "PBE+D3", "program": "our DFT code", "values": {"volume": 22.77, "a": 5.669}, "minus_measured": {"volume": -0.51, "a": -0.042}, "volume_above_measured_percent": -2.2, "vCPU_hours": 0.024, "longest_run": "Our DFT code, PBE+D3 relaxation (2 atoms, 2,000 k-points, 7 steps): 7 s on 4 vCPUs (AMD EPYC)"}, {"method": "rev-vdW-DF2", "program": "VASP 6.6.1", "values": {"volume": 23.15, "a": 5.7}, "minus_measured": {"volume": -0.13, "a": -0.011}, "volume_above_measured_percent": -0.6}, {"method": "revPBE+D3", "program": "our DFT code", "values": {"volume": 22.52, "a": 5.648}, "minus_measured": {"volume": -0.76, "a": -0.063}, "volume_above_measured_percent": -3.3, "vCPU_hours": 0.024, "longest_run": "Our DFT code, revPBE+D3 relaxation (2 atoms, 2,000 k-points, 7 steps): 7 s on 4 vCPUs (AMD EPYC)"}, {"method": "rVV10", "program": "VASP 6.6.1", "values": {"volume": 24.12, "a": 5.778}, "minus_measured": {"volume": 0.84, "a": 0.067}, "volume_above_measured_percent": 3.6}, {"method": "vdW-DF-cx", "program": "VASP 6.6.1", "values": {"volume": 22.8, "a": 5.671}, "minus_measured": {"volume": -0.48, "a": -0.04}, "volume_above_measured_percent": -2.1}, {"method": "vdW-DF2", "program": "VASP 6.6.1", "values": {"volume": 25.42, "a": 5.88}, "minus_measured": {"volume": 2.14, "a": 0.169}, "volume_above_measured_percent": 9.2}, {"method": "vdW-DF3-opt2", "program": "VASP 6.6.1", "values": {"volume": 23.04, "a": 5.691}, "minus_measured": {"volume": -0.24, "a": -0.02}, "volume_above_measured_percent": -1.0}], "meta-GGAs": [{"method": "LAK", "program": "VASP 6.6.1", "values": {"volume": 24.25, "a": 5.789}, "minus_measured": {"volume": 0.97, "a": 0.078}, "volume_above_measured_percent": 4.2}, {"method": "MS2", "program": "VASP 6.6.1", "values": {"volume": 22.85, "a": 5.675}, "minus_measured": {"volume": -0.43, "a": -0.036}, "volume_above_measured_percent": -1.9}, {"method": "OFR2", "program": "VASP 6.6.1", "values": {"volume": 22.79, "a": 5.67}, "minus_measured": {"volume": -0.49, "a": -0.041}, "volume_above_measured_percent": -2.1}, {"method": "revTPSS", "program": "VASP 6.6.1", "values": {"volume": 23.01, "a": 5.688}, "minus_measured": {"volume": -0.27, "a": -0.023}, "volume_above_measured_percent": -1.2}, {"method": "r²SCAN", "program": "our DFT code", "values": {"volume": 23.34, "a": 5.716}, "minus_measured": {"volume": 0.06, "a": 0.005}, "volume_above_measured_percent": 0.3, "vCPU_hours": 0.044, "longest_run": "Our DFT code, r²SCAN relaxation (2 atoms, 17×17×17 k-mesh, 4 steps): 17 s on 4 vCPUs (Intel Xeon)"}, {"method": "r²SCAN", "program": "VASP 6.6.1", "values": {"volume": 23.37, "a": 5.718}, "minus_measured": {"volume": 0.09, "a": 0.007}, "volume_above_measured_percent": 0.4}, {"method": "r²SCAN+D3", "program": "our DFT code", "values": {"volume": 22.98, "a": 5.686}, "minus_measured": {"volume": -0.3, "a": -0.025}, "volume_above_measured_percent": -1.3, "vCPU_hours": 0.039, "longest_run": "Our DFT code, r²SCAN+D3 relaxation (2 atoms, 2,000 k-points, 7 steps): 10 s on 4 vCPUs (AMD EPYC)"}, {"method": "r²SCAN+D4", "program": "our DFT code", "values": {"volume": 23.15, "a": 5.7}, "minus_measured": {"volume": -0.13, "a": -0.011}, "volume_above_measured_percent": -0.6, "vCPU_hours": 0.039, "longest_run": "Our DFT code, r²SCAN+D4 relaxation (2 atoms, 17×17×17 k-mesh, 4 steps): 16 s on 4 vCPUs (Intel Xeon)"}, {"method": "r²SCAN+rVV10", "program": "our DFT code", "values": {"volume": 23.06, "a": 5.693}, "minus_measured": {"volume": -0.22, "a": -0.018}, "volume_above_measured_percent": -1.0, "vCPU_hours": 0.057, "longest_run": "Our DFT code, r²SCAN+rVV10 relaxation (2 atoms, 17×17×17 k-mesh, 4 steps): 19 s on 4 vCPUs (Intel Xeon)"}, {"method": "SCAN", "program": "VASP 6.6.1", "values": {"volume": 23.1, "a": 5.696}, "minus_measured": {"volume": -0.18, "a": -0.015}, "volume_above_measured_percent": -0.8}], "hybrid functionals": [{"method": "B3LYP", "program": "our DFT code", "values": {"volume": 24.28, "a": 5.791}, "minus_measured": {"volume": 1.0, "a": 0.08}, "volume_above_measured_percent": 4.3, "vCPU_hours": 1.4, "longest_run": "Our DFT code, B3LYP relaxation (2 atoms, 1,024 k-points, 5 steps): 5.0 min on 16 vCPUs (Intel Xeon)"}, {"method": "HSE06", "program": "our DFT code", "values": {"volume": 23.42, "a": 5.722}, "minus_measured": {"volume": 0.14, "a": 0.011}, "volume_above_measured_percent": 0.6, "vCPU_hours": 0.66, "longest_run": "Our DFT code, HSE06 relaxation (2 atoms, 1,024 k-points, 4 steps): 2.3 min on 16 vCPUs (Intel Xeon)"}, {"method": "HSE06+D3", "program": "our DFT code", "values": {"volume": 22.3, "a": 5.63}, "minus_measured": {"volume": -0.98, "a": -0.081}, "volume_above_measured_percent": -4.2, "vCPU_hours": 0.66, "longest_run": "Our DFT code, HSE06+D3 relaxation (2 atoms, 1,024 k-points, 5 steps): 2.2 min on 16 vCPUs (Intel Xeon)"}, {"method": "HSEsol", "program": "our DFT code", "values": {"volume": 22.73, "a": 5.665}, "minus_measured": {"volume": -0.55, "a": -0.046}, "volume_above_measured_percent": -2.4, "vCPU_hours": 0.87, "longest_run": "Our DFT code, HSEsol relaxation (2 atoms, 1,024 k-points, 5 steps): 3.1 min on 16 vCPUs (AMD EPYC)"}, {"method": "PBE0", "program": "our DFT code", "values": {"volume": 23.43, "a": 5.723}, "minus_measured": {"volume": 0.15, "a": 0.012}, "volume_above_measured_percent": 0.6, "vCPU_hours": 0.5, "longest_run": "Our DFT code, PBE0 relaxation (2 atoms, 1,024 k-points, 4 steps): 1.7 min on 16 vCPUs (AMD EPYC)"}, {"method": "r²SCAN0", "program": "our DFT code", "values": {"volume": 23.31, "a": 5.713}, "minus_measured": {"volume": 0.03, "a": 0.002}, "volume_above_measured_percent": 0.1, "vCPU_hours": 0.93, "longest_run": "Our DFT code, r²SCAN0 relaxation (2 atoms, 1,024 k-points, 4 steps): 3.3 min on 16 vCPUs (Intel Xeon)"}, {"method": "r²SCANh", "program": "our DFT code", "values": {"volume": 23.34, "a": 5.716}, "minus_measured": {"volume": 0.06, "a": 0.005}, "volume_above_measured_percent": 0.3, "vCPU_hours": 0.27, "longest_run": "Our DFT code, r²SCANh relaxation (2 atoms, 1,024 k-points, 2 steps): 50 s on 16 vCPUs (AMD EPYC)"}]}, "without_a_value": [{"methods": ["HSE06 in VASP"], "why": "Our set-up doesn't run it."}, {"methods": ["r²SCAN in ABINIT"], "why": "Our set-up doesn't run it."}, {"methods": ["r²SCAN-L in VASP"], "why": "Our set-up doesn't run it."}]}